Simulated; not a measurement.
{"formula": "MnCO3", "space_group": "R-3c", "property": "magnetic order and moments", "units": {}, "notes": ["A real order can be non-collinear, or repeat over a longer distance than any of the few arrangements that are calculated.", "A calculated order is given here only by its sort, so an antiferromagnetic one may have another pattern than the measured one.", "The measured volume is a single paper's, mostly at room temperature, and other papers' can differ from it by 1 or 2%.", "The starting structure is a measured one from the Crystallography Open Database, with 10 atoms in the primitive cell.", "The ground states with a U are in r²SCAN+U (U = 1.7 eV on Mn) and PBE+U (U = 3.9 eV on Mn).", "Each ground state has the lowest of a few collinear magnetic orders, which needn't be the real crystal's.", "A method without structure_from relaxed the crystal itself. Its time sums all of its runs on this crystal, with any search of magnetic orders. A method with structure_from starts from that ground state, whose runs its time leaves out, and so does one with relaxed_again_from, which then relaxes the crystal by its own method. Runs on elements and free atoms, which many crystals share, are mostly left out too. Machines differ, so like runs' times can differ severalfold. K-points are counted before symmetry."], "caution": "Some of these results are doubtful; see the notes after them.", "measured": [{"quantity": "magnetic order", "value": "antiferromagnetic", "conditions": "slightly canted, at low temperature", "source": "quoted by Kikkawa et al., arXiv:2107.08161, 2021"}], "calculated": {"the local density approximation": [{"method": "LDA, among collinear orders", "program": "our DFT code", "values": {"magnetic order": "antiferromagnetic"}, "volume_above_measured_percent": -7.9, "vCPU_hours": 0.27, "longest_run": "Our DFT code, LDA relaxation (10 atoms, 108 k-points, spin-polarised, 5 steps): 30 s on 4 vCPUs (Intel Xeon)"}], "GGAs": [{"method": "AM05, among collinear orders", "program": "VASP 6.6.1", "values": {"magnetic order": "antiferromagnetic"}, "volume_above_measured_percent": -1.4}, {"method": "BLYP, among collinear orders", "program": "our DFT code", "values": {"magnetic order": "antiferromagnetic"}, "volume_above_measured_percent": 6.0, "vCPU_hours": 0.22, "longest_run": "Our DFT code, BLYP single point (10 atoms, 432 k-points, spin-polarised): 24 s on 4 vCPUs (Intel Xeon)"}, {"method": "PBE, among collinear orders", "program": "VASP 6.6.1", "values": {"magnetic order": "antiferromagnetic"}, "volume_above_measured_percent": 3.0}, {"method": "PBE, among collinear orders", "program": "our DFT code", "values": {"magnetic order": "antiferromagnetic"}, "volume_above_measured_percent": 2.9, "vCPU_hours": 0.21, "longest_run": "Our DFT code, PBE relaxation (10 atoms, 108 k-points, spin-polarised, 5 steps): 27 s on 4 vCPUs (Intel Xeon)"}, {"method": "PBEsol, among collinear orders", "program": "our DFT code", "values": {"magnetic order": "antiferromagnetic"}, "volume_above_measured_percent": -2.9, "vCPU_hours": 0.21, "longest_run": "Our DFT code, PBEsol relaxation (10 atoms, 108 k-points, spin-polarised, 5 steps): 27 s on 4 vCPUs (Intel Xeon)"}, {"method": "PBEsol, among collinear orders", "program": "VASP 6.6.1", "values": {"magnetic order": "antiferromagnetic"}, "volume_above_measured_percent": -2.7}, {"method": "revPBE, among collinear orders", "program": "our DFT code", "values": {"magnetic order": "antiferromagnetic"}, "volume_above_measured_percent": 6.5, "vCPU_hours": 0.24, "longest_run": "Our DFT code, revPBE relaxation (10 atoms, 108 k-points, spin-polarised, 5 steps): 32 s on 4 vCPUs (Intel Xeon)"}, {"method": "RPBE, among collinear orders", "program": "our DFT code", "values": {"magnetic order": "antiferromagnetic"}, "volume_above_measured_percent": 7.7, "vCPU_hours": 0.24, "longest_run": "Our DFT code, RPBE single point with band energies (10 atoms, 432 k-points, bands at 51 k-points, spin-polarised): 33 s on 4 vCPUs (Intel Xeon)"}], "GGAs with dispersion forces": [{"method": "BEEF-vdW, among collinear orders", "program": "VASP 6.6.1", "values": {"magnetic order": "antiferromagnetic"}, "volume_above_measured_percent": 5.2}, {"method": "optB86b-vdW, among collinear orders", "program": "VASP 6.6.1", "values": {"magnetic order": "antiferromagnetic"}, "volume_above_measured_percent": -1.1}, {"method": "optB88-vdW, among collinear orders", "program": "VASP 6.6.1", "values": {"magnetic order": "antiferromagnetic"}, "volume_above_measured_percent": -0.3}, {"method": "PBE+D3, among collinear orders", "program": "our DFT code", "caution": "Some of these results are doubtful; see the notes after them.", "values": {"magnetic order": "antiferromagnetic"}, "volume_above_measured_percent": -0.5, "vCPU_hours": 0.18, "longest_run": "Our DFT code, PBE+D3 relaxation (10 atoms, 108 k-points, spin-polarised, 4 steps): 21 s on 4 vCPUs (Intel Xeon)"}, {"method": "rev-vdW-DF2, among collinear orders", "program": "VASP 6.6.1", "values": {"magnetic order": "antiferromagnetic"}, "volume_above_measured_percent": -0.9}, {"method": "revPBE+D3, among collinear orders", "program": "our DFT code", "caution": "Some of these results are doubtful; see the notes after them.", "values": {"magnetic order": "antiferromagnetic"}, "volume_above_measured_percent": 0.9, "vCPU_hours": 0.19, "longest_run": "Our DFT code, revPBE+D3 single point with band energies (10 atoms, 432 k-points, bands at 51 k-points, spin-polarised): 23 s on 4 vCPUs (Intel Xeon)"}, {"method": "rVV10, among collinear orders", "program": "VASP 6.6.1", "values": {"magnetic order": "antiferromagnetic"}, "volume_above_measured_percent": 0.8}, {"method": "vdW-DF-cx, among collinear orders", "program": "VASP 6.6.1", "values": {"magnetic order": "antiferromagnetic"}, "volume_above_measured_percent": -1.7}, {"method": "vdW-DF2, among collinear orders", "program": "VASP 6.6.1", "values": {"magnetic order": "antiferromagnetic"}, "volume_above_measured_percent": 6.0}, {"method": "vdW-DF3-opt2, among collinear orders", "program": "VASP 6.6.1", "values": {"magnetic order": "antiferromagnetic"}, "volume_above_measured_percent": -1.5}], "meta-GGAs": [{"method": "LAK, among collinear orders", "program": "VASP 6.6.1", "values": {"magnetic order": "antiferromagnetic"}, "volume_above_measured_percent": 1.3}, {"method": "MS2, among collinear orders", "program": "VASP 6.6.1", "values": {"magnetic order": "antiferromagnetic"}, "volume_above_measured_percent": -0.4}, {"method": "revTPSS, among collinear orders", "program": "VASP 6.6.1", "values": {"magnetic order": "antiferromagnetic"}, "volume_above_measured_percent": 0.5}, {"method": "r²SCAN+D3, among collinear orders", "program": "our DFT code", "caution": "Some of these results are doubtful; see the notes after them.", "values": {"magnetic order": "antiferromagnetic"}, "volume_above_measured_percent": -1.5, "vCPU_hours": 0.32, "longest_run": "Our DFT code, r²SCAN+D3 relaxation (10 atoms, 108 k-points, spin-polarised, 5 steps): 59 s on 4 vCPUs (Intel Xeon)"}, {"method": "r²SCAN+D4, among collinear orders", "program": "our DFT code", "values": {"magnetic order": "antiferromagnetic"}, "volume_above_measured_percent": -1.4, "vCPU_hours": 0.29, "longest_run": "Our DFT code, r²SCAN+D4 relaxation (10 atoms, 108 k-points, spin-polarised, 5 steps): 60 s on 4 vCPUs (Intel Xeon)"}, {"method": "r²SCAN+rVV10, among collinear orders", "program": "our DFT code", "values": {"magnetic order": "antiferromagnetic"}, "volume_above_measured_percent": -1.7, "vCPU_hours": 0.44, "longest_run": "Our DFT code, r²SCAN+rVV10 single point (10 atoms, 432 k-points, spin-polarised): 30 s on 4 vCPUs (AMD EPYC)"}, {"method": "r²SCAN, among collinear orders", "program": "our DFT code", "values": {"magnetic order": "antiferromagnetic"}, "volume_above_measured_percent": -0.4, "vCPU_hours": 0.32, "longest_run": "Our DFT code, r²SCAN relaxation (10 atoms, 108 k-points, spin-polarised, 5 steps): 27 s on 4 vCPUs (AMD EPYC)"}, {"method": "r²SCAN, among collinear orders", "program": "VASP 6.6.1", "values": {"magnetic order": "antiferromagnetic"}, "volume_above_measured_percent": -0.5}, {"method": "r²SCAN, among collinear orders", "program": "ABINIT 10.8.3", "values": {"magnetic order": "antiferromagnetic"}, "volume_above_measured_percent": -0.5}, {"method": "SCAN, among collinear orders", "program": "VASP 6.6.1", "values": {"magnetic order": "antiferromagnetic"}, "volume_above_measured_percent": -1.5}], "functionals with a Hubbard U": [{"method": "PBE+U, among collinear orders", "program": "our DFT code", "values": {"magnetic order": "antiferromagnetic"}, "volume_above_measured_percent": 5.3, "vCPU_hours": 0.24, "longest_run": "Our DFT code, PBE+U relaxation (10 atoms, 108 k-points, spin-polarised, 5 steps): 36 s on 4 vCPUs (Intel Xeon)"}, {"method": "r²SCAN+U, among collinear orders", "program": "our DFT code", "values": {"magnetic order": "antiferromagnetic"}, "volume_above_measured_percent": 0.5, "vCPU_hours": 0.37, "longest_run": "Our DFT code, r²SCAN+U relaxation (10 atoms, 108 k-points, spin-polarised, 4 steps): 40 s on 4 vCPUs (AMD EPYC)"}], "hybrid functionals": [{"method": "B3LYP, among a few collinear orders from r²SCAN's search", "program": "our DFT code", "values": {"magnetic order": "antiferromagnetic"}, "volume_above_measured_percent": 2.9, "vCPU_hours": 1.8, "longest_run": "Our DFT code, B3LYP relaxation (10 atoms, 36 k-points, spin-polarised, 4 steps): 94 s on 16 vCPUs (Intel Xeon)"}, {"method": "HSE06+D3, among a few collinear orders from r²SCAN's search", "program": "our DFT code", "caution": "Some of these results are doubtful; see the notes after them.", "values": {"magnetic order": "antiferromagnetic"}, "volume_above_measured_percent": -1.6, "vCPU_hours": 1.8, "longest_run": "Our DFT code, HSE06 single point with band energies (10 atoms, 4×4×4 k-mesh, bands at 3 k-points, spin-polarised): 73 s on 16 vCPUs (Intel Xeon)"}, {"method": "HSE06, among a few collinear orders from r²SCAN's search", "program": "our DFT code", "values": {"magnetic order": "antiferromagnetic"}, "volume_above_measured_percent": 0.8, "vCPU_hours": 1.5, "longest_run": "Our DFT code, HSE06 relaxation (10 atoms, 36 k-points, spin-polarised, 4 steps): 69 s on 16 vCPUs (AMD EPYC)"}, {"method": "HSEsol, among a few collinear orders from r²SCAN's search", "program": "our DFT code", "values": {"magnetic order": "antiferromagnetic"}, "volume_above_measured_percent": -2.6, "vCPU_hours": 1.5, "longest_run": "Our DFT code, HSEsol relaxation (10 atoms, 36 k-points, spin-polarised, 4 steps): 72 s on 16 vCPUs (Intel Xeon)"}, {"method": "PBE0, among a few collinear orders from r²SCAN's search", "program": "our DFT code", "values": {"magnetic order": "antiferromagnetic"}, "volume_above_measured_percent": 0.7, "vCPU_hours": 1.4, "longest_run": "Our DFT code, PBE0 relaxation (10 atoms, 36 k-points, spin-polarised, 4 steps): 61 s on 16 vCPUs (Intel Xeon)"}, {"method": "r²SCAN0, among a few collinear orders from r²SCAN's search", "program": "our DFT code", "values": {"magnetic order": "antiferromagnetic"}, "volume_above_measured_percent": -1.2, "vCPU_hours": 1.9, "longest_run": "Our DFT code, r²SCAN0 single point with band energies (10 atoms, 4×4×4 k-mesh, bands at 3 k-points, spin-polarised): 73 s on 16 vCPUs (Intel Xeon)"}, {"method": "r²SCANh, among a few collinear orders from r²SCAN's search", "program": "our DFT code", "values": {"magnetic order": "antiferromagnetic"}, "volume_above_measured_percent": -0.9, "vCPU_hours": 1.4, "longest_run": "Our DFT code, r²SCANh relaxation (10 atoms, 36 k-points, spin-polarised, 4 steps): 59 s on 16 vCPUs (Intel Xeon)"}]}, "without_a_value": [{"methods": ["r²SCAN-L in VASP"], "why": "Our set-up doesn't run it."}, {"methods": ["OFR2 in VASP"], "why": "Our set-up doesn't run it."}], "notes_on_the_results": {"notes_on_several_methods": [{"methods": ["PBE+D3, among collinear orders", "revPBE+D3, among collinear orders", "r²SCAN+D3, among collinear orders", "HSE06+D3, among a few collinear orders from r²SCAN's search"], "note": "D3's coefficients change steeply with this crystal's size, which may have given it a false cell, energy, modulus or magnetic order."}]}}